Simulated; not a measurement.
{"formula": "CsF", "space_group": "Fm-3m", "property": "permittivity and refractive index", "units": {}, "notes": ["A static permittivity can change greatly with temperature where a phonon is soft.", "An index that is measured with visible or near-infrared light lies above its long-wavelength limit, and the more so the nearer the light is to the gap.", "The starting structure is a measured one from the Crystallography Open Database, with 2 atoms in the primitive cell.", "A method without structure_from relaxed the crystal itself. Its time sums all of its runs on this crystal, with any search of magnetic orders. A method with structure_from starts from that ground state, whose runs its time leaves out, and so does one with relaxed_again_from, which then relaxes the crystal by its own method. Runs on elements and free atoms, which many crystals share, are mostly left out too. Machines differ, so like runs' times can differ severalfold. K-points are counted before symmetry."], "measured": [{"quantity": "static permittivity", "value": 8.08, "source": "quoted by Li, Journal of Physical and Chemical Reference Data, 1976"}, {"quantity": "electronic permittivity", "value": 2.16, "source": "quoted by Li, Journal of Physical and Chemical Reference Data, 1976"}, {"quantity": "refractive index", "value": 1.478, "conditions": "for light of 589 nm, by the immersion method", "source": "quoted by Li, Journal of Physical and Chemical Reference Data, 1976"}], "calculated": {"the local density approximation": [{"method": "LDA", "program": "our DFT code", "structure_from": "LDA", "calculation": "the dielectric response", "qualified_as": {"refractive index": "of the electrons alone, at long wavelengths; not at the measured wavelength"}, "values": {"static permittivity": 8.56, "electronic permittivity": 2.53, "refractive index": 1.59}, "minus_measured": {"static permittivity": 0.48, "electronic permittivity": 0.37}, "vCPU_hours": 0.0044, "longest_run": "Our DFT code, LDA DFPT Γ-point phonons, permittivity and Born charges with their ground state (2 atoms, 6×6×6 k-mesh): 4 s on 4 vCPUs (AMD EPYC)"}], "GGAs": [{"method": "BLYP", "program": "our DFT code", "structure_from": "BLYP", "calculation": "the dielectric response", "qualified_as": {"refractive index": "of the electrons alone, at long wavelengths; not at the measured wavelength"}, "values": {"static permittivity": 11.3, "electronic permittivity": 2.22, "refractive index": 1.49}, "minus_measured": {"static permittivity": 3.2, "electronic permittivity": 0.06}, "vCPU_hours": 0.0044, "longest_run": "Our DFT code, BLYP DFPT Γ-point phonons, permittivity and Born charges with their ground state (2 atoms, 6×6×6 k-mesh): 4 s on 4 vCPUs (Intel Xeon)"}, {"method": "PBE", "program": "our DFT code", "structure_from": "PBE", "calculation": "the dielectric response", "qualified_as": {"refractive index": "of the electrons alone, at long wavelengths; not at the measured wavelength"}, "values": {"static permittivity": 11.1, "electronic permittivity": 2.29, "refractive index": 1.51}, "minus_measured": {"static permittivity": 3.0, "electronic permittivity": 0.13}, "vCPU_hours": 0.0089, "longest_run": "Our DFT code, PBE DFPT Γ-point phonons, permittivity and Born charges with their ground state (2 atoms, 6×6×6 k-mesh): 8 s on 4 vCPUs (Intel Xeon)"}, {"method": "PBEsol", "program": "our DFT code", "structure_from": "PBEsol", "calculation": "the dielectric response", "qualified_as": {"refractive index": "of the electrons alone, at long wavelengths; not at the measured wavelength"}, "values": {"static permittivity": 9.96, "electronic permittivity": 2.42, "refractive index": 1.56}, "minus_measured": {"static permittivity": 1.88, "electronic permittivity": 0.26}, "vCPU_hours": 0.0089, "longest_run": "Our DFT code, PBEsol DFPT Γ-point phonons, permittivity and Born charges with their ground state (2 atoms, 6×6×6 k-mesh): 8 s on 4 vCPUs (Intel Xeon)"}, {"method": "PBEsol", "program": "our DFT code", "structure_from": "r²SCAN", "calculation": "the electrons' response", "qualified_as": {"electronic permittivity": "on the structure from r²SCAN", "refractive index": "on the structure from r²SCAN, of the electrons alone, at long wavelengths; not at the measured wavelength"}, "values": {"electronic permittivity": 2.39, "refractive index": 1.54}, "minus_measured": {"electronic permittivity": 0.23}, "vCPU_hours": 0.0044, "longest_run": "Our DFT code, PBEsol DFPT permittivity and Born charges with their ground state (2 atoms, 6×6×6 k-mesh): 3 s on 4 vCPUs (AMD EPYC)"}, {"method": "revPBE", "program": "our DFT code", "structure_from": "revPBE", "calculation": "the dielectric response", "qualified_as": {"refractive index": "of the electrons alone, at long wavelengths; not at the measured wavelength"}, "values": {"static permittivity": 15.2, "electronic permittivity": 2.17, "refractive index": 1.47}, "minus_measured": {"static permittivity": 7.1, "electronic permittivity": 0.01}, "vCPU_hours": 0.0056, "longest_run": "Our DFT code, revPBE DFPT Γ-point phonons, permittivity and Born charges with their ground state (2 atoms, 5×5×5 k-mesh): 5 s on 4 vCPUs (AMD EPYC)"}, {"method": "RPBE", "program": "our DFT code", "structure_from": "RPBE", "calculation": "the dielectric response", "qualified_as": {"refractive index": "of the electrons alone, at long wavelengths; not at the measured wavelength"}, "values": {"static permittivity": 15.8, "electronic permittivity": 2.15, "refractive index": 1.47}, "minus_measured": {"static permittivity": 7.7, "electronic permittivity": -0.01}, "vCPU_hours": 0.0078, "longest_run": "Our DFT code, RPBE DFPT Γ-point phonons, permittivity and Born charges with their ground state (2 atoms, 5×5×5 k-mesh): 7 s on 4 vCPUs (Intel Xeon)"}], "GGAs with dispersion forces": [{"method": "PBE+D3", "program": "our DFT code", "structure_from": "PBE+D3", "calculation": "the dielectric response", "qualified_as": {"refractive index": "of the electrons alone, at long wavelengths; not at the measured wavelength"}, "values": {"static permittivity": 9.72, "electronic permittivity": 2.33, "refractive index": 1.53}, "minus_measured": {"static permittivity": 1.64, "electronic permittivity": 0.17}, "vCPU_hours": 0.0033, "longest_run": "Our DFT code, PBE+D3 DFPT Γ-point phonons, permittivity and Born charges with their ground state (2 atoms, 6×6×6 k-mesh): 3 s on 4 vCPUs (AMD EPYC)"}, {"method": "revPBE+D3", "program": "our DFT code", "structure_from": "revPBE+D3", "calculation": "the dielectric response", "qualified_as": {"refractive index": "of the electrons alone, at long wavelengths; not at the measured wavelength"}, "values": {"static permittivity": 10.9, "electronic permittivity": 2.25, "refractive index": 1.5}, "minus_measured": {"static permittivity": 2.8, "electronic permittivity": 0.09}, "vCPU_hours": 0.0067, "longest_run": "Our DFT code, revPBE+D3 DFPT Γ-point phonons, permittivity and Born charges with their ground state (2 atoms, 6×6×6 k-mesh): 6 s on 4 vCPUs (AMD EPYC)"}], "meta-GGAs": [{"method": "r²SCAN", "program": "our DFT code", "structure_from": "r²SCAN", "calculation": "the dielectric response", "qualified_as": {"refractive index": "of the electrons alone, at long wavelengths; not at the measured wavelength"}, "values": {"static permittivity": 8.37, "electronic permittivity": 2.27, "refractive index": 1.51}, "minus_measured": {"static permittivity": 0.29, "electronic permittivity": 0.11}, "vCPU_hours": 0.018, "longest_run": "Our DFT code, r²SCAN DFPT Γ-point phonons, permittivity and Born charges with their ground state (2 atoms, 6×6×6 k-mesh): 16 s on 4 vCPUs (Intel Xeon)"}, {"method": "r²SCAN", "program": "VASP 6.6.1", "structure_from": "r²SCAN", "calculation": "the dielectric response", "qualified_as": {"refractive index": "of the electrons alone, at long wavelengths; not at the measured wavelength"}, "notes": ["VASP calculated the response to a field from finite fields, and the vibrations at Γ from displacements in r²SCAN, for the crystal as our DFT code relaxed it."], "values": {"static permittivity": 8.23, "electronic permittivity": 2.27, "refractive index": 1.51}, "minus_measured": {"static permittivity": 0.15, "electronic permittivity": 0.11}}, {"method": "r²SCAN", "program": "our DFT code", "structure_from": "r²SCAN+rVV10", "calculation": "the dielectric response", "qualified_as": {"refractive index": "of the electrons alone, at long wavelengths; not at the measured wavelength"}, "values": {"electronic permittivity": 2.31, "refractive index": 1.52}, "minus_measured": {"electronic permittivity": 0.15}, "vCPU_hours": 0.034, "longest_run": "Our DFT code, r²SCAN+rVV10 finite-difference Γ-point phonons with their ground state (2 atoms, 6×6×6 k-mesh): 28 s on 4 vCPUs (Intel Xeon)", "time_is_shared_with": ["r²SCAN+rVV10"]}, {"method": "r²SCAN", "program": "our DFT code", "structure_from": "r²SCAN+D4", "calculation": "the dielectric response", "qualified_as": {"refractive index": "of the electrons alone, at long wavelengths; not at the measured wavelength"}, "values": {"electronic permittivity": 2.28, "refractive index": 1.51}, "minus_measured": {"electronic permittivity": 0.12}, "vCPU_hours": 0.039, "longest_run": "Our DFT code, r²SCAN+D4 finite-difference Γ-point phonons with their ground state (2 atoms, 6×6×6 k-mesh): 22 s on 4 vCPUs (Intel Xeon)", "time_is_shared_with": ["r²SCAN+D4"]}, {"method": "r²SCAN with independent particles and r²SCAN's gap", "program": "our DFT code", "structure_from": "r²SCAN", "calculation": "an absorption spectrum", "values": {"electronic permittivity": 2.42}, "minus_measured": {"electronic permittivity": 0.26}, "vCPU_hours": 0.01, "longest_run": "Our DFT code, r²SCAN single point with independent-particle optics (2 atoms, 7×7×7 k-mesh, 12 empty bands): 7 s on 4 vCPUs (Intel Xeon)", "time_is_shared_with": ["r²SCAN with independent particles and r²SCAN's gap, at 589 nm", "r²SCAN with independent particles and r²SCAN's gap, at long wavelengths"]}, {"method": "r²SCAN with independent particles and r²SCAN's gap, at 589 nm", "program": "our DFT code", "structure_from": "r²SCAN", "calculation": "an absorption spectrum", "values": {"refractive index": 1.57}, "minus_measured": {"refractive index": 0.09}, "vCPU_hours": 0.01, "longest_run": "Our DFT code, r²SCAN single point with independent-particle optics (2 atoms, 7×7×7 k-mesh, 12 empty bands): 7 s on 4 vCPUs (Intel Xeon)", "time_is_shared_with": ["r²SCAN with independent particles and r²SCAN's gap", "r²SCAN with independent particles and r²SCAN's gap, at long wavelengths"]}, {"method": "r²SCAN with independent particles and r²SCAN's gap, at long wavelengths", "program": "our DFT code", "structure_from": "r²SCAN", "calculation": "an absorption spectrum", "qualified_as": {"refractive index": "not at the measured wavelength"}, "values": {"refractive index": 1.56}, "vCPU_hours": 0.01, "longest_run": "Our DFT code, r²SCAN single point with independent-particle optics (2 atoms, 7×7×7 k-mesh, 12 empty bands): 7 s on 4 vCPUs (Intel Xeon)", "time_is_shared_with": ["r²SCAN with independent particles and r²SCAN's gap", "r²SCAN with independent particles and r²SCAN's gap, at 589 nm"]}, {"method": "r²SCAN with spin–orbit coupling, by independent particles and with the shift to HSE06's gap", "program": "our DFT code", "structure_from": "r²SCAN", "calculation": "an absorption spectrum with spin–orbit coupling", "values": {"electronic permittivity": 2.3}, "minus_measured": {"electronic permittivity": 0.14}, "vCPU_hours": 0.57, "longest_run": "Our DFT code, r²SCAN+SOC single point with independent-particle optics (2 atoms, 7×7×7 k-mesh, 42×42×42 k-mesh for the optics, 24 empty bands): 1.8 min on 16 vCPUs (AMD EPYC)", "time_is_shared_with": ["r²SCAN with spin–orbit coupling, by independent particles and with the shift to HSE06's gap, at 589 nm", "r²SCAN with spin–orbit coupling, by independent particles and with the shift to HSE06's gap, at long wavelengths"]}, {"method": "r²SCAN with spin–orbit coupling, by independent particles and with the shift to HSE06's gap, at 589 nm", "program": "our DFT code", "structure_from": "r²SCAN", "calculation": "an absorption spectrum with spin–orbit coupling", "values": {"refractive index": 1.53}, "minus_measured": {"refractive index": 0.05}, "vCPU_hours": 0.57, "longest_run": "Our DFT code, r²SCAN+SOC single point with independent-particle optics (2 atoms, 7×7×7 k-mesh, 42×42×42 k-mesh for the optics, 24 empty bands): 1.8 min on 16 vCPUs (AMD EPYC)", "time_is_shared_with": ["r²SCAN with spin–orbit coupling, by independent particles and with the shift to HSE06's gap", "r²SCAN with spin–orbit coupling, by independent particles and with the shift to HSE06's gap, at long wavelengths"]}, {"method": "r²SCAN with spin–orbit coupling, by independent particles and with the shift to HSE06's gap, at long wavelengths", "program": "our DFT code", "structure_from": "r²SCAN", "calculation": "an absorption spectrum with spin–orbit coupling", "qualified_as": {"refractive index": "not at the measured wavelength"}, "values": {"refractive index": 1.52}, "vCPU_hours": 0.57, "longest_run": "Our DFT code, r²SCAN+SOC single point with independent-particle optics (2 atoms, 7×7×7 k-mesh, 42×42×42 k-mesh for the optics, 24 empty bands): 1.8 min on 16 vCPUs (AMD EPYC)", "time_is_shared_with": ["r²SCAN with spin–orbit coupling, by independent particles and with the shift to HSE06's gap", "r²SCAN with spin–orbit coupling, by independent particles and with the shift to HSE06's gap, at 589 nm"]}, {"method": "r²SCAN+D3", "program": "our DFT code", "structure_from": "r²SCAN+D3", "calculation": "the dielectric response", "qualified_as": {"refractive index": "of the electrons alone, at long wavelengths; not at the measured wavelength"}, "values": {"static permittivity": 8.01, "electronic permittivity": 2.29, "refractive index": 1.51}, "minus_measured": {"static permittivity": -0.07, "electronic permittivity": 0.13}, "vCPU_hours": 0.01, "longest_run": "Our DFT code, r²SCAN+D3 DFPT Γ-point phonons, permittivity and Born charges with their ground state (2 atoms, 6×6×6 k-mesh): 9 s on 4 vCPUs (AMD EPYC)"}, {"method": "r²SCAN+D4", "program": "our DFT code", "structure_from": "r²SCAN+D4", "calculation": "the dielectric response", "values": {"static permittivity": 8.2}, "minus_measured": {"static permittivity": 0.12}, "vCPU_hours": 0.039, "longest_run": "Our DFT code, r²SCAN+D4 finite-difference Γ-point phonons with their ground state (2 atoms, 6×6×6 k-mesh): 22 s on 4 vCPUs (Intel Xeon)", "time_is_shared_with": ["r²SCAN"]}, {"method": "r²SCAN+rVV10", "program": "our DFT code", "structure_from": "r²SCAN+rVV10", "calculation": "the dielectric response", "values": {"static permittivity": 7.66}, "minus_measured": {"static permittivity": -0.42}, "vCPU_hours": 0.034, "longest_run": "Our DFT code, r²SCAN+rVV10 finite-difference Γ-point phonons with their ground state (2 atoms, 6×6×6 k-mesh): 28 s on 4 vCPUs (Intel Xeon)", "time_is_shared_with": ["r²SCAN"]}], "hybrid functionals": [{"method": "B3LYP", "program": "our DFT code", "structure_from": "B3LYP", "calculation": "the dielectric response", "qualified_as": {"refractive index": "of the electrons alone, at long wavelengths; not at the measured wavelength"}, "values": {"static permittivity": 10.0, "electronic permittivity": 2.15, "refractive index": 1.47}, "minus_measured": {"static permittivity": 1.92, "electronic permittivity": -0.01}, "vCPU_hours": 0.13, "longest_run": "Our DFT code, B3LYP DFPT Γ-point phonons with their ground state (2 atoms, 6×6×6 k-mesh): 20 s on 16 vCPUs (Intel Xeon)"}, {"method": "HSE06", "program": "our DFT code", "structure_from": "HSE06", "calculation": "the dielectric response", "qualified_as": {"refractive index": "of the electrons alone, at long wavelengths; not at the measured wavelength"}, "values": {"static permittivity": 10.2, "electronic permittivity": 2.18, "refractive index": 1.48}, "minus_measured": {"static permittivity": 2.1, "electronic permittivity": 0.02}, "vCPU_hours": 0.43, "longest_run": "Our DFT code, HSE06 DFPT Γ-point phonons with their ground state (2 atoms, 6×6×6 k-mesh): 74 s on 16 vCPUs (Intel Xeon)"}, {"method": "HSE06", "program": "our DFT code", "structure_from": "r²SCAN", "calculation": "the electrons' response", "qualified_as": {"electronic permittivity": "on the structure from r²SCAN", "refractive index": "on the structure from r²SCAN, of the electrons alone, at long wavelengths; not at the measured wavelength"}, "values": {"electronic permittivity": 2.22, "refractive index": 1.49}, "minus_measured": {"electronic permittivity": 0.06}, "vCPU_hours": 0.19, "longest_run": "Our DFT code, HSE06 DFPT permittivity and Born charges with their ground state (2 atoms, 4×4×4 k-mesh, 4×4×4 k-mesh for the field's response in a reduced basis, 3×3×3 k-mesh for the exact exchange in that response): 40 s on 16 vCPUs (Intel Xeon)"}, {"method": "HSE06+D3", "program": "our DFT code", "structure_from": "HSE06+D3", "calculation": "the dielectric response", "qualified_as": {"refractive index": "of the electrons alone, at long wavelengths; not at the measured wavelength"}, "values": {"static permittivity": 8.24, "electronic permittivity": 2.26, "refractive index": 1.5}, "minus_measured": {"static permittivity": 0.16, "electronic permittivity": 0.1}, "vCPU_hours": 0.3, "longest_run": "Our DFT code, HSE06+D3 DFPT Γ-point phonons with their ground state (2 atoms, 6×6×6 k-mesh): 48 s on 16 vCPUs (Intel Xeon)"}, {"method": "HSEsol", "program": "our DFT code", "structure_from": "HSEsol", "calculation": "the dielectric response", "qualified_as": {"refractive index": "of the electrons alone, at long wavelengths; not at the measured wavelength"}, "values": {"static permittivity": 9.16, "electronic permittivity": 2.28, "refractive index": 1.51}, "minus_measured": {"static permittivity": 1.08, "electronic permittivity": 0.12}, "vCPU_hours": 0.4, "longest_run": "Our DFT code, HSEsol DFPT permittivity and Born charges with their ground state (2 atoms, 4×4×4 k-mesh, 4×4×4 k-mesh for the field's response in a reduced basis, 3×3×3 k-mesh for the exact exchange in that response): 65 s on 16 vCPUs (Intel Xeon)"}, {"method": "PBE0", "program": "our DFT code", "structure_from": "PBE0", "calculation": "the dielectric response", "qualified_as": {"refractive index": "of the electrons alone, at long wavelengths; not at the measured wavelength"}, "values": {"static permittivity": 10.1, "electronic permittivity": 2.19, "refractive index": 1.48}, "minus_measured": {"static permittivity": 2.0, "electronic permittivity": 0.03}, "vCPU_hours": 0.5, "longest_run": "Our DFT code, PBE0 DFPT Γ-point phonons with their ground state (2 atoms, 6×6×6 k-mesh): 1.7 min on 16 vCPUs (Intel Xeon)"}, {"method": "r²SCAN with independent particles and HSE06's gap", "program": "our DFT code", "structure_from": "r²SCAN", "calculation": "an absorption spectrum", "values": {"electronic permittivity": 2.3}, "minus_measured": {"electronic permittivity": 0.14}, "vCPU_hours": 0.047, "longest_run": "Our DFT code, r²SCAN single point with independent-particle optics (2 atoms, 7×7×7 k-mesh, 12 empty bands): 24 s on 4 vCPUs (Intel Xeon)", "time_is_shared_with": ["r²SCAN with independent particles and HSE06's gap, at 589 nm", "r²SCAN with independent particles and HSE06's gap, at long wavelengths"]}, {"method": "r²SCAN with independent particles and HSE06's gap, at 589 nm", "program": "our DFT code", "structure_from": "r²SCAN", "calculation": "an absorption spectrum", "values": {"refractive index": 1.53}, "minus_measured": {"refractive index": 0.05}, "vCPU_hours": 0.047, "longest_run": "Our DFT code, r²SCAN single point with independent-particle optics (2 atoms, 7×7×7 k-mesh, 12 empty bands): 24 s on 4 vCPUs (Intel Xeon)", "time_is_shared_with": ["r²SCAN with independent particles and HSE06's gap", "r²SCAN with independent particles and HSE06's gap, at long wavelengths"]}, {"method": "r²SCAN with independent particles and HSE06's gap, at long wavelengths", "program": "our DFT code", "structure_from": "r²SCAN", "calculation": "an absorption spectrum", "qualified_as": {"refractive index": "not at the measured wavelength"}, "values": {"refractive index": 1.52}, "vCPU_hours": 0.047, "longest_run": "Our DFT code, r²SCAN single point with independent-particle optics (2 atoms, 7×7×7 k-mesh, 12 empty bands): 24 s on 4 vCPUs (Intel Xeon)", "time_is_shared_with": ["r²SCAN with independent particles and HSE06's gap", "r²SCAN with independent particles and HSE06's gap, at 589 nm"]}, {"method": "r²SCAN0", "program": "our DFT code", "structure_from": "r²SCAN0", "calculation": "the dielectric response", "qualified_as": {"refractive index": "of the electrons alone, at long wavelengths; not at the measured wavelength"}, "values": {"static permittivity": 8.05, "electronic permittivity": 2.2, "refractive index": 1.48}, "minus_measured": {"static permittivity": -0.03, "electronic permittivity": 0.04}, "vCPU_hours": 0.3, "longest_run": "Our DFT code, r²SCAN0 DFPT Γ-point phonons with their ground state (2 atoms, 6×6×6 k-mesh): 53 s on 16 vCPUs (Intel Xeon)"}, {"method": "r²SCANh", "program": "our DFT code", "structure_from": "r²SCANh", "calculation": "the dielectric response", "qualified_as": {"refractive index": "of the electrons alone, at long wavelengths; not at the measured wavelength"}, "values": {"static permittivity": 8.23, "electronic permittivity": 2.24, "refractive index": 1.5}, "minus_measured": {"static permittivity": 0.15, "electronic permittivity": 0.08}, "vCPU_hours": 0.68, "longest_run": "Our DFT code, r²SCANh DFPT Γ-point phonons with their ground state (2 atoms, 6×6×6 k-mesh): 2.4 min on 16 vCPUs (Intel Xeon)"}], "GW and the Bethe–Salpeter equation": [{"method": "r²SCAN with independent particles and G₀W₀'s gap", "program": "our DFT code", "structure_from": "r²SCAN", "calculation": "an absorption spectrum", "values": {"electronic permittivity": 2.15}, "minus_measured": {"electronic permittivity": -0.01}, "vCPU_hours": 0.51, "longest_run": "Our DFT code, G₀W₀@r²SCAN quasiparticle energies with their ground state (2 atoms, 2×2×2 k-mesh, 1,821 bands, 600 eV screening cutoff): 5.7 min on 4 vCPUs (Intel Xeon)", "time_is_shared_with": ["r²SCAN with independent particles and G₀W₀'s gap, at 589 nm", "r²SCAN with independent particles and G₀W₀'s gap, at long wavelengths"]}, {"method": "r²SCAN with independent particles and G₀W₀'s gap, at 589 nm", "program": "our DFT code", "structure_from": "r²SCAN", "calculation": "an absorption spectrum", "notes": ["A shift to G₀W₀'s gap, with no excitons to draw the absorption back down, tends to make the index and its dispersion too low, most where the gap is wide."], "values": {"refractive index": 1.47}, "minus_measured": {"refractive index": -0.01}, "vCPU_hours": 0.51, "longest_run": "Our DFT code, G₀W₀@r²SCAN quasiparticle energies with their ground state (2 atoms, 2×2×2 k-mesh, 1,821 bands, 600 eV screening cutoff): 5.7 min on 4 vCPUs (Intel Xeon)", "time_is_shared_with": ["r²SCAN with independent particles and G₀W₀'s gap", "r²SCAN with independent particles and G₀W₀'s gap, at long wavelengths"]}, {"method": "r²SCAN with independent particles and G₀W₀'s gap, at long wavelengths", "program": "our DFT code", "structure_from": "r²SCAN", "calculation": "an absorption spectrum", "qualified_as": {"refractive index": "not at the measured wavelength"}, "notes": ["A shift to G₀W₀'s gap, with no excitons to draw the absorption back down, tends to make the index and its dispersion too low, most where the gap is wide."], "values": {"refractive index": 1.47}, "vCPU_hours": 0.51, "longest_run": "Our DFT code, G₀W₀@r²SCAN quasiparticle energies with their ground state (2 atoms, 2×2×2 k-mesh, 1,821 bands, 600 eV screening cutoff): 5.7 min on 4 vCPUs (Intel Xeon)", "time_is_shared_with": ["r²SCAN with independent particles and G₀W₀'s gap", "r²SCAN with independent particles and G₀W₀'s gap, at 589 nm"]}]}}